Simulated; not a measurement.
{"formula": "KClO3", "space_group": "P2_1/m", "property": "formation and cohesive energy", "units": {"formation energy": "eV per atom", "cohesive energy": "eV per atom"}, "notes": ["A measured enthalpy of formation is usually for about 298 K, and from the elements in their standard states. It includes zero-point motion and the heat that the compound and its elements take up from 0 K, which a calculated formation energy leaves out.", "The measured volume is a single paper's, mostly at room temperature, and other papers' can differ from it by 1 or 2%.", "The starting structure is a measured one from the Crystallography Open Database, with 10 atoms in the primitive cell.", "A method without structure_from relaxed the crystal itself. Its time sums all of its runs on this crystal, with any search of magnetic orders. A method with structure_from starts from that ground state, whose runs its time leaves out, and so does one with relaxed_again_from, which then relaxes the crystal by its own method. Runs on elements and free atoms, which many crystals share, are mostly left out too. Machines differ, so like runs' times can differ severalfold. K-points are counted before symmetry."], "measured": [{"quantity": "enthalpy of formation", "value": -0.824, "conditions": "at 298 K, from a table of recommended values, taken here to be of the form with space group P2_1/m", "source": "assessed by Wagman et al., NBS Technical Note 270-8, 1981"}, {"quantity": "cohesive energy", "value": 2.81, "conditions": "as an enthalpy, which we made from the first enthalpy of formation above and the elements' measured enthalpies of atomisation at 298 K", "source": "for the elements, Cox et al., CODATA Key Values for Thermodynamics, 1989", "remark": "Vibrations, and the free atoms' spin–orbit coupling, usually put such a value below the cohesive energy that is calculated without them, most of all with light or with heavy elements."}], "calculated": {"learned potentials": [{"method": "MACE-MPA-0 (a learned potential that was trained on PBE), at its own relaxed structure and not DFT's", "program": "UPET 0.3.1; MACE 0.3.16; ASE 3.30", "values": {"formation energy": -0.682}, "minus_measured": {"formation energy": 0.142}, "vCPU_hours": 0.88, "longest_run": "The learned potentials MACE-MPA-0, PET-MAD, PET-OMat and PET-OMATPES, relaxation in each (20 atoms): 89 s on 4 vCPUs (AMD EPYC)", "time_is_shared_with": ["PET-MAD", "PET-OMATPES", "PET-OMat"]}, {"method": "PET-MAD (a learned potential that was trained on r²SCAN), at its own relaxed structure and not DFT's", "program": "UPET 0.3.1; MACE 0.3.16; ASE 3.30", "values": {"formation energy": -0.808}, "minus_measured": {"formation energy": 0.016}, "vCPU_hours": 0.88, "longest_run": "The learned potentials MACE-MPA-0, PET-MAD, PET-OMat and PET-OMATPES, relaxation in each (20 atoms): 89 s on 4 vCPUs (AMD EPYC)", "time_is_shared_with": ["PET-OMATPES", "PET-OMat", "MACE-MPA-0"]}, {"method": "PET-OMat (a learned potential that was trained on PBE), at its own relaxed structure and not DFT's", "program": "UPET 0.3.1; MACE 0.3.16; ASE 3.30", "values": {"formation energy": -0.734}, "minus_measured": {"formation energy": 0.09}, "vCPU_hours": 0.88, "longest_run": "The learned potentials MACE-MPA-0, PET-MAD, PET-OMat and PET-OMATPES, relaxation in each (20 atoms): 89 s on 4 vCPUs (AMD EPYC)", "time_is_shared_with": ["PET-MAD", "PET-OMATPES", "MACE-MPA-0"]}, {"method": "PET-OMATPES (a learned potential that was trained on r²SCAN), at its own relaxed structure and not DFT's", "program": "UPET 0.3.1; MACE 0.3.16; ASE 3.30", "values": {"formation energy": -0.804}, "minus_measured": {"formation energy": 0.02}, "vCPU_hours": 0.88, "longest_run": "The learned potentials MACE-MPA-0, PET-MAD, PET-OMat and PET-OMATPES, relaxation in each (20 atoms): 89 s on 4 vCPUs (AMD EPYC)", "time_is_shared_with": ["PET-MAD", "PET-OMat", "MACE-MPA-0"]}], "the local density approximation": [{"method": "LDA", "program": "our DFT code", "notes": ["Its PAW files were made for PBE, and in tests two programs' LDA formation energies typically differed by 0.01 eV per atom, and by 0.02 in oxides."], "values": {"formation energy": -1.066}, "minus_measured": {"formation energy": -0.242}, "volume_above_measured_percent": -9.7, "vCPU_hours": 0.039, "longest_run": "Our DFT code, LDA relaxation (10 atoms, 60 k-points, 9 steps): 10 s on 4 vCPUs (AMD EPYC)"}], "GGAs": [{"method": "BLYP", "program": "our DFT code", "values": {"formation energy": -0.65}, "minus_measured": {"formation energy": 0.174}, "volume_above_measured_percent": 16.1, "vCPU_hours": 0.056, "longest_run": "Our DFT code, BLYP relaxation (10 atoms, 48 k-points, 11 steps): 11 s on 4 vCPUs (AMD EPYC)"}, {"method": "PBE", "program": "VASP 6.6.1", "values": {"formation energy": -0.733}, "minus_measured": {"formation energy": 0.091}, "volume_above_measured_percent": 11.0}, {"method": "PBE", "program": "our DFT code", "values": {"formation energy": -0.735}, "minus_measured": {"formation energy": 0.089}, "volume_above_measured_percent": 11.0, "vCPU_hours": 0.046, "longest_run": "Our DFT code, PBE relaxation (10 atoms, 48 k-points, 10 steps): 8 s on 4 vCPUs (AMD EPYC)"}, {"method": "PBEsol", "program": "our DFT code", "values": {"formation energy": -0.835}, "minus_measured": {"formation energy": -0.011}, "volume_above_measured_percent": 2.1, "vCPU_hours": 0.047, "longest_run": "Our DFT code, PBEsol relaxation (10 atoms, 48 k-points, 9 steps): 10 s on 4 vCPUs (AMD EPYC)"}, {"method": "PBEsol", "program": "VASP 6.6.1", "values": {"formation energy": -0.827}, "minus_measured": {"formation energy": -0.003}, "volume_above_measured_percent": 2.2}, {"method": "revPBE", "program": "our DFT code", "values": {"formation energy": -0.612}, "minus_measured": {"formation energy": 0.212}, "volume_above_measured_percent": 23.8, "vCPU_hours": 0.051, "longest_run": "Our DFT code, revPBE relaxation (10 atoms, 48 k-points, 11 steps): 12 s on 4 vCPUs (AMD EPYC)"}, {"method": "RPBE", "program": "our DFT code", "values": {"formation energy": -0.615}, "minus_measured": {"formation energy": 0.209}, "volume_above_measured_percent": 24.8, "vCPU_hours": 0.052, "longest_run": "Our DFT code, RPBE relaxation (10 atoms, 48 k-points, 11 steps): 13 s on 4 vCPUs (AMD EPYC)"}], "GGAs with dispersion forces": [{"method": "BEEF-vdW", "program": "VASP 6.6.1", "values": {"formation energy": -0.748}, "minus_measured": {"formation energy": 0.076}, "volume_above_measured_percent": 11.7}, {"method": "optB86b-vdW", "program": "VASP 6.6.1", "values": {"formation energy": -0.864}, "minus_measured": {"formation energy": -0.04}, "volume_above_measured_percent": -0.7}, {"method": "optB88-vdW", "program": "VASP 6.6.1", "values": {"formation energy": -0.869}, "minus_measured": {"formation energy": -0.045}, "volume_above_measured_percent": -1.0}, {"method": "PBE+D3", "program": "our DFT code", "values": {"formation energy": -0.824}, "minus_measured": {"formation energy": 0.0}, "volume_above_measured_percent": 2.9, "vCPU_hours": 0.041, "longest_run": "Our DFT code, PBE+D3 single point (10 atoms, 48 k-points, spin-polarised): 7 s on 4 vCPUs (AMD EPYC)"}, {"method": "rev-vdW-DF2", "program": "VASP 6.6.1", "values": {"formation energy": -0.832}, "minus_measured": {"formation energy": -0.008}, "volume_above_measured_percent": 0.4}, {"method": "revPBE+D3", "program": "our DFT code", "values": {"formation energy": -0.773}, "minus_measured": {"formation energy": 0.051}, "volume_above_measured_percent": 6.2, "vCPU_hours": 0.041, "longest_run": "Our DFT code, revPBE+D3 single point (10 atoms, 48 k-points, spin-polarised): 7 s on 4 vCPUs (AMD EPYC)"}, {"method": "rVV10", "program": "VASP 6.6.1", "values": {"formation energy": -0.829}, "minus_measured": {"formation energy": -0.005}, "volume_above_measured_percent": -1.3}, {"method": "vdW-DF-cx", "program": "VASP 6.6.1", "values": {"formation energy": -0.834}, "minus_measured": {"formation energy": -0.01}, "volume_above_measured_percent": 2.7}, {"method": "vdW-DF2", "program": "VASP 6.6.1", "values": {"formation energy": -0.776}, "minus_measured": {"formation energy": 0.048}, "volume_above_measured_percent": 4.7}, {"method": "vdW-DF3-opt2", "program": "VASP 6.6.1", "values": {"formation energy": -0.867}, "minus_measured": {"formation energy": -0.043}, "volume_above_measured_percent": -1.8}, {"method": "BEEF-vdW, with its ensemble's spread", "program": "VASP 6.6.1", "relaxed_again_from": "r²SCAN", "uncertainty_of_the_calculation": {"formation energy": 0.12}, "values": {"formation energy": -0.748}, "minus_measured": {"formation energy": 0.076}}], "meta-GGAs": [{"method": "LAK", "program": "VASP 6.6.1", "values": {"formation energy": -0.832}, "minus_measured": {"formation energy": -0.008}, "volume_above_measured_percent": -4.3}, {"method": "MS2", "program": "VASP 6.6.1", "values": {"formation energy": -0.704}, "minus_measured": {"formation energy": 0.12}, "volume_above_measured_percent": 2.7}, {"method": "revTPSS", "program": "VASP 6.6.1", "notes": ["In our tests this functional took one or more elements, which it isn't run on, to energies that seem too low by over 0.1 eV per atom. A compound could do the same."], "values": {"formation energy": -0.677}, "minus_measured": {"formation energy": 0.147}, "volume_above_measured_percent": 9.5}, {"method": "r²SCAN", "program": "our DFT code", "values": {"formation energy": -0.807, "cohesive energy": 2.94}, "minus_measured": {"formation energy": 0.017, "cohesive energy": 0.13}, "volume_above_measured_percent": -0.1, "vCPU_hours": 0.07, "longest_run": "Our DFT code, r²SCAN relaxation (10 atoms, 48 k-points, 7 steps): 11 s on 4 vCPUs (AMD EPYC)"}, {"method": "r²SCAN", "program": "VASP 6.6.1", "values": {"formation energy": -0.8, "cohesive energy": 2.91}, "minus_measured": {"formation energy": 0.024, "cohesive energy": 0.1}, "volume_above_measured_percent": -0.2}, {"method": "r²SCAN", "program": "ABINIT 10.8.3", "notes": ["With this program's PAW files, the formation energies of some oxides, nitrides and fluorides lay 0.04 to 0.07 eV per atom from another program's in tests."], "values": {"formation energy": -0.761}, "minus_measured": {"formation energy": 0.063}, "volume_above_measured_percent": 0.4}, {"method": "r²SCAN+D3", "program": "our DFT code", "values": {"formation energy": -0.857}, "minus_measured": {"formation energy": -0.033}, "volume_above_measured_percent": -3.1, "vCPU_hours": 0.059, "longest_run": "Our DFT code, r²SCAN+D3 relaxation (10 atoms, 48 k-points, 8 steps): 9 s on 4 vCPUs (AMD EPYC)"}, {"method": "r²SCAN+D4", "program": "our DFT code", "values": {"formation energy": -0.847}, "minus_measured": {"formation energy": -0.023}, "volume_above_measured_percent": -2.4, "vCPU_hours": 0.057, "longest_run": "Our DFT code, r²SCAN+D4 relaxation (10 atoms, 48 k-points, 8 steps): 9 s on 4 vCPUs (AMD EPYC)"}, {"method": "r²SCAN+rVV10", "program": "our DFT code", "values": {"formation energy": -0.869, "cohesive energy": 3.03}, "minus_measured": {"formation energy": -0.045, "cohesive energy": 0.22}, "volume_above_measured_percent": -4.5, "vCPU_hours": 0.064, "longest_run": "Our DFT code, r²SCAN+rVV10 relaxation (10 atoms, 48 k-points, 9 steps): 12 s on 4 vCPUs (AMD EPYC)"}, {"method": "SCAN", "program": "VASP 6.6.1", "values": {"formation energy": -0.82}, "minus_measured": {"formation energy": 0.004}, "volume_above_measured_percent": -2.3}], "hybrid functionals": [{"method": "B3LYP", "program": "our DFT code", "values": {"formation energy": -0.666}, "minus_measured": {"formation energy": 0.158}, "volume_above_measured_percent": 9.8, "vCPU_hours": 0.32, "longest_run": "Our DFT code, B3LYP relaxation (10 atoms, 24 k-points, 10 steps): 34 s on 16 vCPUs (AMD EPYC)"}, {"method": "HSE06", "program": "our DFT code", "values": {"formation energy": -0.695}, "minus_measured": {"formation energy": 0.129}, "volume_above_measured_percent": 6.6, "vCPU_hours": 0.23, "longest_run": "Our DFT code, HSE06 relaxation (10 atoms, 24 k-points, 9 steps): 26 s on 16 vCPUs (AMD EPYC)"}, {"method": "HSE06", "program": "VASP 6.6.1", "values": {"formation energy": -0.707}, "minus_measured": {"formation energy": 0.117}, "volume_above_measured_percent": 6.4}, {"method": "HSE06+D3", "program": "our DFT code", "values": {"formation energy": -0.796}, "minus_measured": {"formation energy": 0.028}, "volume_above_measured_percent": -1.7, "vCPU_hours": 0.19, "longest_run": "Our DFT code, HSE06+D3 relaxation (10 atoms, 24 k-points, 7 steps): 15 s on 16 vCPUs (AMD EPYC)"}, {"method": "HSEsol", "program": "our DFT code", "values": {"formation energy": -0.776}, "minus_measured": {"formation energy": 0.048}, "volume_above_measured_percent": 0.0, "vCPU_hours": 0.52, "longest_run": "Our DFT code, HSEsol relaxation (10 atoms, 24 k-points, 6 steps): 85 s on 16 vCPUs (AMD EPYC)"}, {"method": "PBE0", "program": "our DFT code", "values": {"formation energy": -0.699}, "minus_measured": {"formation energy": 0.125}, "volume_above_measured_percent": 6.4, "vCPU_hours": 0.28, "longest_run": "Our DFT code, PBE0 relaxation (10 atoms, 24 k-points, 11 steps): 38 s on 16 vCPUs (AMD EPYC)"}, {"method": "r²SCAN0", "program": "our DFT code", "values": {"formation energy": -0.753}, "minus_measured": {"formation energy": 0.071}, "volume_above_measured_percent": -1.2, "vCPU_hours": 0.27, "longest_run": "Our DFT code, r²SCAN0 relaxation (10 atoms, 24 k-points, 8 steps): 31 s on 16 vCPUs (AMD EPYC)"}, {"method": "r²SCANh", "program": "our DFT code", "values": {"formation energy": -0.784}, "minus_measured": {"formation energy": 0.04}, "volume_above_measured_percent": -0.5, "vCPU_hours": 0.22, "longest_run": "Our DFT code, r²SCANh relaxation (10 atoms, 24 k-points, 7 steps): 27 s on 16 vCPUs (AMD EPYC)"}], "the RPA": [{"method": "RPA", "program": "VASP 6.6.1", "structure_from": "r²SCAN", "uncertainty_of_the_calculation": {"formation energy": 0.03}, "notes": ["The RPA's orbitals, r²SCAN's and not PBEsol's, were chosen here partly because they matched measured energies and volumes slightly better, in tests that may have included this crystal."], "values": {"formation energy": -0.74}, "minus_measured": {"formation energy": 0.08}}], "quantum Monte Carlo and coupled clusters": [{"method": "AFQMC", "program": "Our DFT code; VASP 6.6.1", "structure_from": "r²SCAN", "uncertainty_of_the_calculation": {"cohesive energy": 0.09}, "notes": ["Our DFT code calculated the energy by auxiliary-field quantum Monte Carlo (AFQMC) for the structure that r²SCAN relaxed, in a supercell of 10 atoms at one k-point, with a basis made from PBEsol's orbitals. VASP carried it to the infinite crystal by the random-phase approximation (RPA) on Hartree–Fock orbitals."], "values": {"cohesive energy": 2.83}, "minus_measured": {"cohesive energy": 0.02}}, {"method": "diffusion Monte Carlo", "program": "QMCPACK 4.4.0; Quantum ESPRESSO 7.5", "structure_from": "r²SCAN", "uncertainty_of_the_calculation": {"cohesive energy": 0.08}, "values": {"cohesive energy": 2.78}, "minus_measured": {"cohesive energy": -0.03}, "notes_on_the_results": {"notes": ["The walks' statistics alone give an error of 0.024. In our tests this set-up bound two salts with bonds of Cl to O too weakly, by 0.08 eV per atom, and bonds of Cl to F may be alike, so the cohesive energy of KClO₃ may be too low by about that much."]}}]}, "without_a_value": [{"methods": ["AM05 in VASP"], "why": "It ran, and gave no value of this that we count. Its report says: Elemental Cl couldn't be calculated in AM05, so there is no formation energy."}, {"methods": ["r²SCAN-L in VASP"], "why": "Our set-up doesn't run it."}, {"methods": ["OFR2 in VASP"], "why": "Our set-up doesn't run it."}]}